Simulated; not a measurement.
{"formula": "NiS", "space_group": "R3m", "property": "magnetic order and moments", "units": {}, "notes": ["The measured volume is a single paper's, mostly at room temperature, and other papers' can differ from it by 1 or 2%.", "The starting structure is a measured one from the Crystallography Open Database, with 6 atoms in the primitive cell.", "The ground states with a U are in PBE+U (U = 6.2 eV on Ni).", "Each ground state has the lowest of a few collinear magnetic orders, which needn't be the real crystal's.", "A method without structure_from relaxed the crystal itself. Its time sums all of its runs on this crystal, with any search of magnetic orders. A method with structure_from starts from that ground state, whose runs its time leaves out, and so does one with relaxed_again_from, which then relaxes the crystal by its own method. Runs on elements and free atoms, which many crystals share, are mostly left out too. Machines differ, so like runs' times can differ severalfold. K-points are counted before symmetry."], "notes_on_several_methods": [{"methods": ["LAK, among collinear orders", "MS2, among collinear orders", "r²SCAN+D3, among collinear orders", "r²SCAN+D4, among collinear orders", "r²SCAN+rVV10, among collinear orders", "r²SCAN, among collinear orders"], "note": "The ground state's runs didn't search the filling of the open d or f shell, so a state of lower energy, perhaps with a gap, may have been missed."}], "caution": "Some of these results are doubtful; see the notes after them.", "measured": [{"quantity": "magnetic order", "value": "none", "source": "quoted by Iram et al., Nanomaterials, 2021"}], "calculated": {"the local density approximation": [{"method": "LDA, among collinear orders", "program": "our DFT code", "values": {"magnetic order": "none"}, "volume_above_measured_percent": -8.2, "vCPU_hours": 0.15, "longest_run": "Our DFT code, LDA single point (12 atoms, 216 k-points, spin-polarised, light settings): 17 s on 4 vCPUs (AMD EPYC)"}], "GGAs": [{"method": "AM05, among collinear orders", "program": "VASP 6.6.1", "values": {"magnetic order": "none"}, "volume_above_measured_percent": -5.6}, {"method": "BLYP, among collinear orders", "program": "our DFT code", "values": {"magnetic order": "none"}, "volume_above_measured_percent": 6.8, "vCPU_hours": 0.16, "longest_run": "Our DFT code, BLYP single point (12 atoms, 216 k-points, spin-polarised, light settings): 20 s on 4 vCPUs (AMD EPYC)"}, {"method": "PBE, among collinear orders", "program": "VASP 6.6.1", "values": {"magnetic order": "none"}, "volume_above_measured_percent": -0.4}, {"method": "PBE, among collinear orders", "program": "our DFT code", "values": {"magnetic order": "none"}, "volume_above_measured_percent": -0.7, "vCPU_hours": 0.16, "longest_run": "Our DFT code, PBE single point (12 atoms, 216 k-points, spin-polarised, light settings): 23 s on 4 vCPUs (AMD EPYC)"}, {"method": "PBEsol, among collinear orders", "program": "our DFT code", "values": {"magnetic order": "none"}, "volume_above_measured_percent": -5.6, "vCPU_hours": 0.14, "longest_run": "Our DFT code, PBEsol single point with band energies (6 atoms, 686 k-points, bands at 333 k-points): 20 s on 4 vCPUs (AMD EPYC)"}, {"method": "PBEsol, among collinear orders", "program": "VASP 6.6.1", "values": {"magnetic order": "none"}, "volume_above_measured_percent": -5.3}, {"method": "revPBE, among collinear orders", "program": "our DFT code", "values": {"magnetic order": "none"}, "volume_above_measured_percent": 1.5, "vCPU_hours": 0.16, "longest_run": "Our DFT code, revPBE single point (12 atoms, 216 k-points, spin-polarised, light settings): 19 s on 4 vCPUs (AMD EPYC)"}, {"method": "RPBE, among collinear orders", "program": "our DFT code", "values": {"magnetic order": "none"}, "volume_above_measured_percent": 2.4, "vCPU_hours": 0.17, "longest_run": "Our DFT code, RPBE single point (12 atoms, 216 k-points, spin-polarised, light settings): 23 s on 4 vCPUs (AMD EPYC)"}], "GGAs with dispersion forces": [{"method": "BEEF-vdW, among collinear orders", "program": "VASP 6.6.1", "values": {"magnetic order": "none"}, "volume_above_measured_percent": 1.8}, {"method": "optB86b-vdW, among collinear orders", "program": "VASP 6.6.1", "values": {"magnetic order": "none"}, "volume_above_measured_percent": -2.3}, {"method": "optB88-vdW, among collinear orders", "program": "VASP 6.6.1", "values": {"magnetic order": "none"}, "volume_above_measured_percent": 0.2}, {"method": "PBE+D3, among collinear orders", "program": "our DFT code", "caution": "Some of these results are doubtful; see the notes after them.", "values": {"magnetic order": "none"}, "volume_above_measured_percent": -4.1, "vCPU_hours": 0.14, "longest_run": "Our DFT code, PBE+D3 single point (12 atoms, 216 k-points, spin-polarised, light settings): 22 s on 4 vCPUs (AMD EPYC)"}, {"method": "rev-vdW-DF2, among collinear orders", "program": "VASP 6.6.1", "values": {"magnetic order": "none"}, "volume_above_measured_percent": -2.0}, {"method": "revPBE+D3, among collinear orders", "program": "our DFT code", "caution": "Some of these results are doubtful; see the notes after them.", "values": {"magnetic order": "none"}, "volume_above_measured_percent": -5.4, "vCPU_hours": 0.14, "longest_run": "Our DFT code, revPBE+D3 single point with band energies (6 atoms, 686 k-points, bands at 333 k-points): 20 s on 4 vCPUs (AMD EPYC)"}, {"method": "rVV10, among collinear orders", "program": "VASP 6.6.1", "values": {"magnetic order": "none"}, "volume_above_measured_percent": 2.5}, {"method": "vdW-DF-cx, among collinear orders", "program": "VASP 6.6.1", "values": {"magnetic order": "none"}, "volume_above_measured_percent": -4.1}, {"method": "vdW-DF2, among collinear orders", "program": "VASP 6.6.1", "values": {"magnetic order": "none"}, "volume_above_measured_percent": 11.2}, {"method": "vdW-DF3-opt2, among collinear orders", "program": "VASP 6.6.1", "values": {"magnetic order": "none"}, "volume_above_measured_percent": -2.5}], "meta-GGAs": [{"method": "LAK, among collinear orders", "program": "VASP 6.6.1", "values": {"magnetic order": "antiferromagnetic"}, "volume_above_measured_percent": 9.9}, {"method": "MS2, among collinear orders", "program": "VASP 6.6.1", "notes": ["In our tests on magnetic metals, MS2's runs in VASP on one structure settled in states up to 0.17 eV per atom apart."], "values": {"magnetic order": "antiferromagnetic"}, "volume_above_measured_percent": 2.0}, {"method": "OFR2, among collinear orders", "program": "VASP 6.6.1", "values": {"magnetic order": "none"}, "volume_above_measured_percent": -3.5}, {"method": "revTPSS, among collinear orders", "program": "VASP 6.6.1", "values": {"magnetic order": "none"}, "volume_above_measured_percent": -3.9}, {"method": "r²SCAN+D3, among collinear orders", "program": "our DFT code", "qualified_as": {"magnetic order": "undecided"}, "notes": ["In our tests, without D3, r²SCAN made most magnetic metals' net moments too large, a few by over half. A weak moment can be several times too large, and even a large one may not be real."], "caution": "Some of these results are doubtful; see the notes after them.", "values": {"magnetic order": "antiferromagnetic"}, "volume_above_measured_percent": -4.1, "vCPU_hours": 0.51, "longest_run": "Our DFT code, r²SCAN+D3 single point with band energies (12 atoms, 640 k-points, bands at 164 k-points, spin-polarised): 42 s on 16 vCPUs (Intel Xeon)"}, {"method": "r²SCAN+D4, among collinear orders", "program": "our DFT code", "qualified_as": {"magnetic order": "undecided"}, "notes": ["In our tests, without D4, r²SCAN made most magnetic metals' net moments too large, a few by over half. A weak moment can be several times too large, and even a large one may not be real."], "values": {"magnetic order": "antiferromagnetic"}, "volume_above_measured_percent": -3.6, "vCPU_hours": 0.57, "longest_run": "Our DFT code, r²SCAN+D4 single point with band energies (12 atoms, 640 k-points, bands at 164 k-points, spin-polarised): 42 s on 16 vCPUs (Intel Xeon)"}, {"method": "r²SCAN+rVV10, among collinear orders", "program": "our DFT code", "qualified_as": {"magnetic order": "undecided"}, "notes": ["In our tests, without rVV10, r²SCAN made most magnetic metals' net moments too large, a few by over half. A weak moment can be several times too large, and even a large one may not be real."], "values": {"magnetic order": "antiferromagnetic"}, "volume_above_measured_percent": -3.6, "vCPU_hours": 0.55, "longest_run": "Our DFT code, r²SCAN+rVV10 single point with band energies (12 atoms, 640 k-points, bands at 164 k-points, spin-polarised): 44 s on 16 vCPUs (Intel Xeon)"}, {"method": "r²SCAN, among collinear orders", "program": "our DFT code", "notes": ["In our tests r²SCAN made most magnetic metals' net moments too large, a few by over half. A weak moment can be several times too large, and even a large one may not be real."], "values": {"magnetic order": "antiferromagnetic"}, "volume_above_measured_percent": -0.6, "vCPU_hours": 1.3, "longest_run": "Our DFT code, r²SCAN single point (12 atoms, 216 k-points, spin-polarised, light settings): 2.6 min on 16 vCPUs (Intel Xeon)"}, {"method": "r²SCAN, among collinear orders", "program": "VASP 6.6.1", "notes": ["In our tests r²SCAN made most magnetic metals' net moments too large, a few by over half. A weak moment can be several times too large, and even a large one may not be real."], "values": {"magnetic order": "antiferromagnetic"}, "volume_above_measured_percent": 0.0}, {"method": "r²SCAN-L, among collinear orders", "program": "VASP 6.6.1", "values": {"magnetic order": "none"}, "volume_above_measured_percent": -0.6}], "functionals with a Hubbard U": [{"method": "PBE+U, among collinear orders", "program": "our DFT code", "values": {"magnetic order": "ferrimagnetic"}, "volume_above_measured_percent": 28.0, "vCPU_hours": 4.2, "longest_run": "Our DFT code, PBE+U relaxation (6 atoms, 352 k-points, spin-polarised, 14 steps): 1.9 min on 16 vCPUs (Intel Xeon)", "notes_on_the_results": {"notes": ["Its relaxed structure has space group Cm, to within 0.1 Å."]}}], "hybrid functionals": [{"method": "B3LYP, among a few collinear orders from r²SCAN's search", "program": "our DFT code", "values": {"magnetic order": "ferrimagnetic"}, "volume_above_measured_percent": 11.7, "vCPU_hours": 266, "longest_run": "Our DFT code, B3LYP relaxation (12 atoms, 80 k-points, spin-polarised, 7 steps): 5.9 h on 16 vCPUs (Intel Xeon)"}, {"method": "HSE06+D3, among a few collinear orders from r²SCAN's search", "program": "our DFT code", "qualified_as": {"magnetic order": "undecided"}, "caution": "Some of these results are doubtful; see the notes after them.", "values": {"magnetic order": "ferrimagnetic"}, "volume_above_measured_percent": 1.4, "vCPU_hours": 181, "longest_run": "Our DFT code, HSE06+D3 relaxation (12 atoms, 80 k-points, spin-polarised, 6 steps): 3.4 h on 16 vCPUs (Intel Xeon)"}, {"method": "HSE06, among a few collinear orders from r²SCAN's search", "program": "our DFT code", "qualified_as": {"magnetic order": "its energy against the other sort of order wasn't established"}, "values": {"magnetic order": "ferrimagnetic"}, "volume_above_measured_percent": 6.3, "vCPU_hours": 279, "longest_run": "Our DFT code, HSE06 relaxation, unfinished (12 atoms, 80 k-points, spin-polarised): 5.0 h on 16 vCPUs (Intel Xeon)"}, {"method": "HSEsol, among a few collinear orders from r²SCAN's search", "program": "our DFT code", "values": {"magnetic order": "ferrimagnetic"}, "volume_above_measured_percent": 0.9, "vCPU_hours": 387, "longest_run": "Our DFT code, HSEsol relaxation, unfinished (12 atoms, 80 k-points, spin-polarised): 5.0 h on 16 vCPUs (Intel Xeon)"}, {"method": "PBE0, among a few collinear orders from r²SCAN's search", "program": "our DFT code", "values": {"magnetic order": "antiferromagnetic"}, "volume_above_measured_percent": 6.1, "vCPU_hours": 244, "longest_run": "Our DFT code, PBE0 relaxation (12 atoms, 80 k-points, spin-polarised, 7 steps): 4.6 h on 16 vCPUs (AMD EPYC)"}, {"method": "r²SCAN0, among a few collinear orders from r²SCAN's search", "program": "our DFT code", "values": {"magnetic order": "antiferromagnetic"}, "volume_above_measured_percent": 8.4, "vCPU_hours": 248, "longest_run": "Our DFT code, r²SCAN0 relaxation (12 atoms, 80 k-points, spin-polarised, 7 steps): 5.7 h on 16 vCPUs (Intel Xeon)"}, {"method": "r²SCANh, among a few collinear orders from r²SCAN's search", "program": "our DFT code", "values": {"magnetic order": "antiferromagnetic"}, "volume_above_measured_percent": 4.1, "vCPU_hours": 147, "longest_run": "Our DFT code, r²SCANh relaxation (12 atoms, 80 k-points, spin-polarised, 7 steps): 3.0 h on 16 vCPUs (Intel Xeon)"}]}, "without_a_value": [{"methods": ["SCAN in VASP"], "why": "Our set-up doesn't run it."}, {"methods": ["r²SCAN in ABINIT"], "why": "It gave no result. The electrons settled in another state when the bands were calculated."}], "notes_on_the_results": {"notes_on_several_methods": [{"methods": ["PBE+D3, among collinear orders", "revPBE+D3, among collinear orders", "r²SCAN+D3, among collinear orders", "HSE06+D3, among a few collinear orders from r²SCAN's search"], "note": "D3's coefficients change steeply with this crystal's size, which may have given it a false cell, energy, modulus or magnetic order."}, {"methods": ["PBE+U, among collinear orders", "B3LYP, among a few collinear orders from r²SCAN's search", "HSE06+D3, among a few collinear orders from r²SCAN's search", "HSE06, among a few collinear orders from r²SCAN's search", "HSEsol, among a few collinear orders from r²SCAN's search"], "note": "Its ground state is ferrimagnetic by opposed spins, unequal in size or number, on sites that are all alike in the starting structure."}]}}